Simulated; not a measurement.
{"formula": "BaV2O5(SeO3)", "space_group": "Pnma", "property": "cell", "units": {"volume": "Å³ per atom", "a": "Å", "b": "Å", "c": "Å"}, "notes": ["The measured volume is a single paper's, mostly at room temperature, and other papers' can differ from it by 1 or 2%.", "A calculated cell leaves out zero-point and thermal expansion, unless its method names them.", "The starting structure is a measured one from the Crystallography Open Database, with 48 atoms in the primitive cell.", "The ground states with a U are in PBE+U (U = 2.4 eV on V).", "A method without structure_from relaxed the crystal itself. Its time sums all of its runs on this crystal, with any search of magnetic orders. A method with structure_from starts from that ground state, whose runs its time leaves out, and so does one with relaxed_again_from, which then relaxes the crystal by its own method. Runs on elements and free atoms, which many crystals share, are mostly left out too. Machines differ, so like runs' times can differ severalfold. K-points are counted before symmetry."], "measured": [{"quantity": "volume", "value": 14.03, "conditions": "at an unlisted temperature", "source": "Yeon et al., Inorganic Chemistry, 2011; COD 4327889"}, {"quantity": "a", "value": 13.929, "conditions": "at an unlisted temperature", "source": "Yeon et al., Inorganic Chemistry, 2011; COD 4327889"}, {"quantity": "b", "value": 5.379, "conditions": "at an unlisted temperature", "source": "Yeon et al., Inorganic Chemistry, 2011; COD 4327889"}, {"quantity": "c", "value": 8.985, "conditions": "at an unlisted temperature", "source": "Yeon et al., Inorganic Chemistry, 2011; COD 4327889"}], "calculated": {"the local density approximation": [{"method": "LDA", "program": "our DFT code", "values": {"volume": 13.09, "a": 13.581, "b": 5.303, "c": 8.723}, "minus_measured": {"volume": -0.94, "a": -0.348, "b": -0.076, "c": -0.262}, "volume_above_measured_percent": -6.7, "vCPU_hours": 0.71, "longest_run": "Our DFT code, LDA single point (48 atoms, 16 k-points, spin-polarised): 84 s on 4 vCPUs (AMD EPYC)"}], "GGAs": [{"method": "AM05", "program": "VASP 6.6.1", "values": {"volume": 14.4, "a": 14.167, "b": 5.363, "c": 9.096}, "minus_measured": {"volume": 0.37, "a": 0.238, "b": -0.016, "c": 0.111}, "volume_above_measured_percent": 2.7}, {"method": "BLYP", "program": "our DFT code", "values": {"volume": 15.76, "a": 14.403, "b": 5.467, "c": 9.609}, "minus_measured": {"volume": 1.73, "a": 0.474, "b": 0.088, "c": 0.624}, "volume_above_measured_percent": 12.4, "vCPU_hours": 0.87, "longest_run": "Our DFT code, BLYP single point (48 atoms, 16 k-points, spin-polarised): 92 s on 4 vCPUs (AMD EPYC)"}, {"method": "PBE", "program": "VASP 6.6.1", "values": {"volume": 14.93, "a": 14.264, "b": 5.421, "c": 9.264}, "minus_measured": {"volume": 0.9, "a": 0.335, "b": 0.042, "c": 0.279}, "volume_above_measured_percent": 6.4}, {"method": "PBE", "program": "our DFT code", "values": {"volume": 14.94, "a": 14.268, "b": 5.419, "c": 9.276}, "minus_measured": {"volume": 0.91, "a": 0.339, "b": 0.04, "c": 0.291}, "volume_above_measured_percent": 6.5, "vCPU_hours": 0.7, "longest_run": "Our DFT code, PBE single point (48 atoms, 16 k-points, spin-polarised): 90 s on 4 vCPUs (AMD EPYC)"}, {"method": "PBEsol", "program": "our DFT code", "values": {"volume": 13.93, "a": 13.944, "b": 5.352, "c": 8.962}, "minus_measured": {"volume": -0.1, "a": 0.015, "b": -0.027, "c": -0.023}, "volume_above_measured_percent": -0.6, "vCPU_hours": 0.81, "longest_run": "Our DFT code, PBEsol relaxation (48 atoms, 12 k-points, 9 steps): 56 s on 16 vCPUs (Intel Xeon)"}, {"method": "PBEsol", "program": "VASP 6.6.1", "values": {"volume": 13.95, "a": 13.945, "b": 5.356, "c": 8.966}, "minus_measured": {"volume": -0.08, "a": 0.016, "b": -0.023, "c": -0.019}, "volume_above_measured_percent": -0.5}, {"method": "revPBE", "program": "our DFT code", "caution": "Some of these results are doubtful; see the notes after them.", "values": {"volume": 17.71}, "minus_measured": {"volume": 3.68}, "volume_above_measured_percent": 26.3, "vCPU_hours": 1.1, "longest_run": "Our DFT code, revPBE relaxation (48 atoms, 16 k-points, 15 steps): 62 s on 16 vCPUs (AMD EPYC)", "notes_on_the_results": {"notes": ["Its relaxation moved far from the starting structure, so its bonding may differ from the real crystal's."]}}, {"method": "RPBE", "program": "our DFT code", "caution": "Some of these results are doubtful; see the notes after them.", "values": {"volume": 17.93}, "minus_measured": {"volume": 3.9}, "volume_above_measured_percent": 27.8, "vCPU_hours": 0.98, "longest_run": "Our DFT code, RPBE single point (48 atoms, 16 k-points, spin-polarised): 55 s on 4 vCPUs (AMD EPYC)", "notes_on_the_results": {"notes": ["Its relaxation moved far from the starting structure, so its bonding may differ from the real crystal's."]}}], "GGAs with dispersion forces": [{"method": "BEEF-vdW", "program": "VASP 6.6.1", "values": {"volume": 15.24, "a": 14.251, "b": 5.453, "c": 9.411}, "minus_measured": {"volume": 1.21, "a": 0.322, "b": 0.074, "c": 0.426}, "volume_above_measured_percent": 8.6}, {"method": "optB86b-vdW", "program": "VASP 6.6.1", "values": {"volume": 14.0, "a": 13.886, "b": 5.395, "c": 8.968}, "minus_measured": {"volume": -0.03, "a": -0.043, "b": 0.016, "c": -0.017}, "volume_above_measured_percent": -0.2}, {"method": "optB88-vdW", "program": "VASP 6.6.1", "values": {"volume": 14.13, "a": 13.919, "b": 5.412, "c": 9.004}, "minus_measured": {"volume": 0.1, "a": -0.01, "b": 0.033, "c": 0.019}, "volume_above_measured_percent": 0.8}, {"method": "PBE+D3", "program": "our DFT code", "values": {"volume": 14.23, "a": 13.98, "b": 5.399, "c": 9.05}, "minus_measured": {"volume": 0.2, "a": 0.051, "b": 0.02, "c": 0.065}, "volume_above_measured_percent": 1.5, "vCPU_hours": 0.6, "longest_run": "Our DFT code, PBE+D3 single point (48 atoms, 16 k-points, spin-polarised): 90 s on 4 vCPUs (AMD EPYC)"}, {"method": "rev-vdW-DF2", "program": "VASP 6.6.1", "values": {"volume": 14.08, "a": 13.918, "b": 5.399, "c": 8.996}, "minus_measured": {"volume": 0.05, "a": -0.011, "b": 0.02, "c": 0.011}, "volume_above_measured_percent": 0.4}, {"method": "revPBE+D3", "program": "our DFT code", "values": {"volume": 14.33, "a": 14, "b": 5.417, "c": 9.072}, "minus_measured": {"volume": 0.3, "a": 0.071, "b": 0.038, "c": 0.087}, "volume_above_measured_percent": 2.2, "vCPU_hours": 0.66, "longest_run": "Our DFT code, revPBE+D3 single point (48 atoms, 16 k-points, spin-polarised): 1.7 min on 4 vCPUs (Intel Xeon)"}, {"method": "rVV10", "program": "VASP 6.6.1", "values": {"volume": 14.29, "a": 13.94, "b": 5.445, "c": 9.037}, "minus_measured": {"volume": 0.26, "a": 0.011, "b": 0.066, "c": 0.052}, "volume_above_measured_percent": 1.9}, {"method": "vdW-DF-cx", "program": "VASP 6.6.1", "values": {"volume": 13.9, "a": 13.863, "b": 5.378, "c": 8.946}, "minus_measured": {"volume": -0.13, "a": -0.066, "b": -0.001, "c": -0.039}, "volume_above_measured_percent": -0.9}, {"method": "vdW-DF2", "program": "VASP 6.6.1", "values": {"volume": 15.2, "a": 14.244, "b": 5.512, "c": 9.293}, "minus_measured": {"volume": 1.17, "a": 0.315, "b": 0.133, "c": 0.308}, "volume_above_measured_percent": 8.4}, {"method": "vdW-DF3-opt2", "program": "VASP 6.6.1", "values": {"volume": 13.93, "a": 13.864, "b": 5.39, "c": 8.95}, "minus_measured": {"volume": -0.1, "a": -0.065, "b": 0.011, "c": -0.035}, "volume_above_measured_percent": -0.7}], "meta-GGAs": [{"method": "LAK", "program": "VASP 6.6.1", "values": {"volume": 14.38, "a": 14.09, "b": 5.406, "c": 9.059}, "minus_measured": {"volume": 0.35, "a": 0.161, "b": 0.027, "c": 0.074}, "volume_above_measured_percent": 2.5}, {"method": "MS2", "program": "VASP 6.6.1", "values": {"volume": 14.23, "a": 14.127, "b": 5.357, "c": 9.028}, "minus_measured": {"volume": 0.2, "a": 0.198, "b": -0.022, "c": 0.043}, "volume_above_measured_percent": 1.5}, {"method": "revTPSS", "program": "VASP 6.6.1", "values": {"volume": 14.35, "a": 14.153, "b": 5.384, "c": 9.041}, "minus_measured": {"volume": 0.32, "a": 0.224, "b": 0.005, "c": 0.056}, "volume_above_measured_percent": 2.3}, {"method": "r²SCAN", "program": "our DFT code", "values": {"volume": 14.17, "a": 14.051, "b": 5.366, "c": 9.02}, "minus_measured": {"volume": 0.14, "a": 0.122, "b": -0.013, "c": 0.035}, "volume_above_measured_percent": 1.0, "vCPU_hours": 0.74, "longest_run": "Our DFT code, r²SCAN relaxation (48 atoms, 16 k-points, 10 steps): 44 s on 16 vCPUs (AMD EPYC)"}, {"method": "r²SCAN", "program": "VASP 6.6.1", "values": {"volume": 14.18, "a": 14.064, "b": 5.366, "c": 9.021}, "minus_measured": {"volume": 0.15, "a": 0.135, "b": -0.013, "c": 0.036}, "volume_above_measured_percent": 1.1}, {"method": "r²SCAN+D3", "program": "our DFT code", "values": {"volume": 13.87, "a": 13.901, "b": 5.357, "c": 8.941}, "minus_measured": {"volume": -0.16, "a": -0.028, "b": -0.022, "c": -0.044}, "volume_above_measured_percent": -1.1, "vCPU_hours": 0.79, "longest_run": "Our DFT code, r²SCAN+D3 single point (48 atoms, 16 k-points, spin-polarised): 45 s on 16 vCPUs (Intel Xeon)"}, {"method": "r²SCAN+D4", "program": "our DFT code", "values": {"volume": 13.93, "a": 13.935, "b": 5.359, "c": 8.954}, "minus_measured": {"volume": -0.1, "a": 0.006, "b": -0.02, "c": -0.031}, "volume_above_measured_percent": -0.7, "vCPU_hours": 1.0, "longest_run": "Our DFT code, r²SCAN+D4 single point with band energies (48 atoms, 16 k-points, bands at 47 k-points): 49 s on 16 vCPUs (AMD EPYC)"}, {"method": "r²SCAN+rVV10", "program": "our DFT code", "values": {"volume": 13.76, "a": 13.845, "b": 5.355, "c": 8.909}, "minus_measured": {"volume": -0.27, "a": -0.084, "b": -0.024, "c": -0.076}, "volume_above_measured_percent": -1.9, "vCPU_hours": 0.89, "longest_run": "Our DFT code, r²SCAN+rVV10 relaxation (48 atoms, 16 k-points, 10 steps): 70 s on 16 vCPUs (Intel Xeon)"}, {"method": "SCAN", "program": "VASP 6.6.1", "values": {"volume": 14.04, "a": 14.01, "b": 5.357, "c": 8.979}, "minus_measured": {"volume": 0.01, "a": 0.081, "b": -0.022, "c": -0.006}, "volume_above_measured_percent": 0.1}], "functionals with a Hubbard U": [{"method": "PBE+U", "program": "our DFT code", "values": {"volume": 14.94, "a": 14.293, "b": 5.425, "c": 9.25}, "minus_measured": {"volume": 0.91, "a": 0.364, "b": 0.046, "c": 0.265}, "volume_above_measured_percent": 6.5, "vCPU_hours": 0.78, "longest_run": "Our DFT code, PBE+U single point (48 atoms, 16 k-points, spin-polarised): 58 s on 4 vCPUs (AMD EPYC)"}], "hybrid functionals": [{"method": "B3LYP", "program": "our DFT code", "values": {"volume": 15.07, "a": 14.341, "b": 5.395, "c": 9.352}, "minus_measured": {"volume": 1.04, "a": 0.412, "b": 0.016, "c": 0.367}, "volume_above_measured_percent": 7.5, "vCPU_hours": 3.7, "longest_run": "Our DFT code, B3LYP relaxation (48 atoms, 8 k-points, 11 steps): 4.4 min on 32 vCPUs (AMD EPYC)"}, {"method": "HSE06", "program": "our DFT code", "values": {"volume": 14.47, "a": 14.195, "b": 5.347, "c": 9.151}, "minus_measured": {"volume": 0.44, "a": 0.266, "b": -0.032, "c": 0.166}, "volume_above_measured_percent": 3.2, "vCPU_hours": 4.0, "longest_run": "Our DFT code, HSE06 relaxation (48 atoms, 8 k-points, 9 steps): 4.2 min on 32 vCPUs (Intel Xeon)"}, {"method": "HSE06+D3", "program": "our DFT code", "values": {"volume": 13.7, "a": 13.845, "b": 5.324, "c": 8.918}, "minus_measured": {"volume": -0.33, "a": -0.084, "b": -0.055, "c": -0.067}, "volume_above_measured_percent": -2.4, "vCPU_hours": 5.5, "longest_run": "Our DFT code, HSE06+D3 relaxation (48 atoms, 18 k-points, 9 steps): 6.4 min on 32 vCPUs (Intel Xeon)"}, {"method": "HSEsol", "program": "our DFT code", "values": {"volume": 13.76, "a": 13.951, "b": 5.305, "c": 8.927}, "minus_measured": {"volume": -0.27, "a": 0.022, "b": -0.074, "c": -0.058}, "volume_above_measured_percent": -1.9, "vCPU_hours": 12, "longest_run": "Our DFT code, HSEsol relaxation (48 atoms, 8 k-points, 7 steps): 13 min on 32 vCPUs (AMD EPYC)"}, {"method": "PBE0", "program": "our DFT code", "values": {"volume": 14.43, "a": 14.186, "b": 5.346, "c": 9.135}, "minus_measured": {"volume": 0.4, "a": 0.257, "b": -0.033, "c": 0.15}, "volume_above_measured_percent": 2.9, "vCPU_hours": 3.1, "longest_run": "Our DFT code, PBE0 relaxation (48 atoms, 8 k-points, 9 steps): 3.4 min on 32 vCPUs (AMD EPYC)"}, {"method": "r²SCAN0", "program": "our DFT code", "values": {"volume": 13.97, "a": 14.035, "b": 5.323, "c": 8.978}, "minus_measured": {"volume": -0.06, "a": 0.106, "b": -0.056, "c": -0.007}, "volume_above_measured_percent": -0.4, "vCPU_hours": 2.5, "longest_run": "Our DFT code, r²SCAN0 relaxation (48 atoms, 8 k-points, 9 steps): 2.2 min on 32 vCPUs (AMD EPYC)"}, {"method": "r²SCANh", "program": "our DFT code", "values": {"volume": 14.09, "a": 14.042, "b": 5.348, "c": 9.005}, "minus_measured": {"volume": 0.06, "a": 0.113, "b": -0.031, "c": 0.02}, "volume_above_measured_percent": 0.4, "vCPU_hours": 2.8, "longest_run": "Our DFT code, r²SCANh relaxation (48 atoms, 8 k-points, 8 steps): 2.1 min on 32 vCPUs (AMD EPYC)"}]}, "without_a_value": [{"methods": ["r²SCAN in ABINIT"]}, {"methods": ["r²SCAN-L in VASP"], "why": "Our set-up doesn't run it."}, {"methods": ["OFR2 in VASP"], "why": "Our set-up doesn't run it."}]}